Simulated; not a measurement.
{"formula": "Ag", "space_group": "Fm-3m", "property": "formation and cohesive energy", "units": {"cohesive energy": "eV per atom"}, "notes": ["A measured cohesive energy includes spin–orbit coupling, which usually lowers it, and which matters only with heavier elements. Zero-point motion, which a calculated one leaves out, lowers it too, unless that has been taken out.", "The measured volume is a single paper's, mostly at room temperature, and other papers' can differ from it by 1 or 2%.", "The starting structure is a measured one from the Crystallography Open Database, with 1 atom in the primitive cell.", "A method without structure_from relaxed the crystal itself. Its time sums all of its runs on this crystal, with any search of magnetic orders. A method with structure_from starts from that ground state, whose runs its time leaves out, and so does one with relaxed_again_from, which then relaxes the crystal by its own method. Runs on elements and free atoms, which many crystals share, are mostly left out too. Machines differ, so like runs' times can differ severalfold. K-points are counted before symmetry."], "measured": [{"quantity": "cohesive energy", "value": 2.96, "conditions": "with the zero-point energy taken out", "source": "quoted by Jana and Śmiga, arXiv:2611.38481, 2026"}], "calculated": {"meta-GGAs": [{"method": "r²SCAN", "program": "our DFT code", "values": {"cohesive energy": 2.87}, "minus_measured": {"cohesive energy": -0.09}, "volume_above_measured_percent": 1.4, "vCPU_hours": 0.021, "longest_run": "Our DFT code, r²SCAN relaxation (1 atom, 17×17×17 k-mesh, 4 steps): 6 s on 4 vCPUs (Intel Xeon)"}, {"method": "r²SCAN", "program": "VASP 6.6.1", "values": {"cohesive energy": 2.87}, "minus_measured": {"cohesive energy": -0.09}, "volume_above_measured_percent": 1.5}, {"method": "r²SCAN+rVV10", "program": "our DFT code", "values": {"cohesive energy": 3.17}, "minus_measured": {"cohesive energy": 0.21}, "volume_above_measured_percent": -0.7, "vCPU_hours": 0.04, "longest_run": "Our DFT code, r²SCAN+rVV10 relaxation (1 atom, 23×23×23 k-mesh, 4 steps): 15 s on 4 vCPUs (AMD EPYC)"}]}}